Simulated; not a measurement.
{"formula": "NaCl", "space_group": "Fm-3m", "property": "thermal expansion", "units": {"linear thermal expansion": "10⁻⁶/K"}, "notes": ["The starting structure is a measured one from the Crystallography Open Database, with 2 atoms in the primitive cell.", "A method without structure_from relaxed the crystal itself. Its time sums all of its runs on this crystal, with any search of magnetic orders. A method with structure_from starts from that ground state, whose runs its time leaves out, and so does one with relaxed_again_from, which then relaxes the crystal by its own method. Runs on elements and free atoms, which many crystals share, are mostly left out too. Machines differ, so like runs' times can differ severalfold. K-points are counted before symmetry."], "notes_on_several_methods": [{"methods": "all", "note": "This first-order formula was chosen here over the full quasi-harmonic one because it matched measured expansions better, and this crystal may have been among those compared."}], "measured": [{"quantity": "linear thermal expansion", "value": 39.7, "conditions": "at room temperature", "source": "quoted by Li, Journal of Physical and Chemical Reference Data, 1976"}, {"quantity": "Grüneisen parameter", "value": 1.58, "conditions": "at about 298 K", "source": "quoted by Hofmeister, Materials, 2021"}], "calculated": {"learned potentials": [{"method": "PET-MAD, quasi-harmonic to first order, on a structure that the potential relaxed and DFT didn't, at 300 K", "program": "the learned potential PET-MAD", "relaxed_again_from": "r²SCAN", "calculation": "quasi-harmonic phonons in a learned potential", "values": {"linear thermal expansion": 39.5, "Grüneisen parameter": 1.79}, "minus_measured": {"linear thermal expansion": -0.2, "Grüneisen parameter": 0.21}, "vCPU_hours": 0.051, "longest_run": "The learned potential PET-MAD, relaxation, and quasi-harmonic phonons in supercells (2-atom unit cell): 34 s on 4 vCPUs (AMD EPYC)"}, {"method": "PET-OMAD, quasi-harmonic to first order, on a structure that the potential relaxed and DFT didn't, at 300 K", "program": "the learned potential PET-OMAD", "relaxed_again_from": "r²SCAN", "calculation": "quasi-harmonic phonons in a learned potential", "values": {"linear thermal expansion": 40.5, "Grüneisen parameter": 1.67}, "minus_measured": {"linear thermal expansion": 0.8, "Grüneisen parameter": 0.09}, "vCPU_hours": 0.051, "longest_run": "The learned potential PET-OMAD, relaxation, and quasi-harmonic phonons in supercells (2-atom unit cell): 37 s on 4 vCPUs (AMD EPYC)"}, {"method": "PET-OMat, quasi-harmonic to first order, on a structure that the potential relaxed and DFT didn't, at 300 K", "program": "the learned potential PET-OMat", "relaxed_again_from": "r²SCAN", "calculation": "quasi-harmonic phonons in a learned potential", "values": {"linear thermal expansion": 46.4, "Grüneisen parameter": 1.76}, "minus_measured": {"linear thermal expansion": 6.7, "Grüneisen parameter": 0.18}, "vCPU_hours": 0.032, "longest_run": "The learned potential PET-OMat, relaxation, and quasi-harmonic phonons in supercells (2-atom unit cell): 19 s on 4 vCPUs (AMD EPYC)"}], "GGAs": [{"method": "PBEsol, quasi-harmonic to first order, at 300 K, on the crystal relaxed again in that", "program": "The DFT code; the learned potential PET-OMAD; the learned potential PET-MAD; the learned potential PET-OMat", "relaxed_again_from": "r²SCAN", "calculation": "quasi-harmonic phonons", "notes": ["Learned potentials only chose its wavevectors and screened its stability."], "values": {"linear thermal expansion": 40.1, "Grüneisen parameter": 1.65}, "minus_measured": {"linear thermal expansion": 0.4, "Grüneisen parameter": 0.07}, "vCPU_hours": 0.16, "longest_run": "PBEsol single point (8 atoms, 48 k-points): 10 s on 4 vCPUs (Intel Xeon)"}], "meta-GGAs": [{"method": "r²SCAN, quasi-harmonic to first order, at 300 K", "program": "The DFT code; the learned potential PET-OMAD; the learned potential PET-MAD; the learned potential PET-OMat", "structure_from": "r²SCAN", "calculation": "quasi-harmonic phonons", "notes": ["Learned potentials only chose its wavevectors and screened its stability."], "values": {"linear thermal expansion": 37.1, "Grüneisen parameter": 1.64}, "minus_measured": {"linear thermal expansion": -2.6, "Grüneisen parameter": 0.06}, "vCPU_hours": 0.28, "longest_run": "r²SCAN single point (8 atoms, 4×4×4 k-mesh): 36 s on 4 vCPUs (Intel Xeon)"}]}}